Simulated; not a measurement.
{"formula": "WSe2", "space_group": "P6_3/mmc", "property": "formation and cohesive energy", "units": {"formation energy": "eV per atom", "cohesive energy": "eV per atom"}, "notes": ["A measured enthalpy of formation is usually for about 298 K, and from the elements in their standard states. It includes zero-point motion and the heat that the compound and its elements take up from 0 K, which a calculated formation energy leaves out.", "The measured volume is a single paper's, mostly at room temperature, and other papers' can differ from it by 1 or 2%.", "The starting structure is a measured one from the Crystallography Open Database, with 6 atoms in the primitive cell.", "A method without structure_from relaxed the crystal itself. Its time sums all of its runs on this crystal, with any search of magnetic orders. A method with structure_from starts from that ground state, whose runs its time leaves out, and so does one with relaxed_again_from, which then relaxes the crystal by its own method. Runs on elements and free atoms, which many crystals share, are mostly left out too. Machines differ, so like runs' times can differ severalfold. K-points are counted before symmetry."], "caution": "Some of these results are doubtful; see the notes after them.", "measured": [{"quantity": "enthalpy of formation", "value": -0.64, "conditions": "at 298 K, taken here to be of the form with space group P6_3/mmc", "source": "quoted by Wikipedia"}, {"quantity": "cohesive energy", "value": 5.22, "conditions": "as an enthalpy, which we made from the first enthalpy of formation above and the elements' measured enthalpies of atomisation at 298 K", "source": "for the elements, McBride et al., NASA Glenn Coefficients for Calculating Thermodynamic Properties of Individual Species, 2002; Grønvold et al., The Actinide Chalcogenides, 1984, as quoted by Chandrasekharaiah and Margrave, J. Phys. Chem. Ref. Data 23, 499, 1994", "remark": "Vibrations, and the free atoms' spin–orbit coupling, usually put such a value below the cohesive energy that is calculated without them, most of all with light or with heavy elements."}], "calculated": {"the local density approximation": [{"method": "LDA", "program": "our DFT code", "notes": ["Its PAW files were made for PBE, and in tests two programs' LDA formation energies typically differed by 0.01 eV per atom, and by 0.02 in oxides."], "values": {"formation energy": -0.607}, "minus_measured": {"formation energy": 0.033}, "volume_above_measured_percent": -3.0, "vCPU_hours": 0.053, "longest_run": "Our DFT code, LDA single point with band energies (6 atoms, 300 k-points, bands at 124 k-points): 12 s on 4 vCPUs (Intel Xeon)"}], "GGAs": [{"method": "AM05", "program": "VASP 6.6.1", "caution": "Some of these results are doubtful; see the notes after them.", "values": {"formation energy": -0.592}, "minus_measured": {"formation energy": 0.048}, "volume_above_measured_percent": 57.0}, {"method": "BLYP", "program": "our DFT code", "caution": "Some of these results are doubtful; see the notes after them.", "values": {"formation energy": -0.505}, "minus_measured": {"formation energy": 0.135}, "volume_above_measured_percent": 114.5, "vCPU_hours": 0.18, "longest_run": "Our DFT code, BLYP relaxation (6 atoms, 98 k-points, 31 steps): 82 s on 4 vCPUs (Intel Xeon)"}, {"method": "PBE", "program": "VASP 6.6.1", "caution": "Some of these results are doubtful; see the notes after them.", "values": {"formation energy": -0.555}, "minus_measured": {"formation energy": 0.085}, "volume_above_measured_percent": 20.9}, {"method": "PBE", "program": "our DFT code", "caution": "Some of these results are doubtful; see the notes after them.", "values": {"formation energy": -0.561}, "minus_measured": {"formation energy": 0.079}, "volume_above_measured_percent": 20.5, "vCPU_hours": 0.072, "longest_run": "Our DFT code, PBE relaxation (6 atoms, 98 k-points, 10 steps): 17 s on 4 vCPUs (Intel Xeon)"}, {"method": "PBEsol", "program": "our DFT code", "values": {"formation energy": -0.596}, "minus_measured": {"formation energy": 0.044}, "volume_above_measured_percent": 1.4, "vCPU_hours": 0.059, "longest_run": "Our DFT code, PBEsol relaxation (6 atoms, 98 k-points, 9 steps): 12 s on 4 vCPUs (Intel Xeon)"}, {"method": "PBEsol", "program": "VASP 6.6.1", "values": {"formation energy": -0.588}, "minus_measured": {"formation energy": 0.052}, "volume_above_measured_percent": 1.4}, {"method": "revPBE", "program": "our DFT code", "caution": "Some of these results are doubtful; see the notes after them.", "values": {"formation energy": -0.514}, "minus_measured": {"formation energy": 0.126}, "volume_above_measured_percent": 53.8, "vCPU_hours": 0.082, "longest_run": "Our DFT code, revPBE relaxation (6 atoms, 98 k-points, 16 steps): 39 s on 4 vCPUs (Intel Xeon)"}, {"method": "RPBE", "program": "our DFT code", "caution": "Some of these results are doubtful; see the notes after them.", "values": {"formation energy": -0.496}, "minus_measured": {"formation energy": 0.144}, "volume_above_measured_percent": 40.7, "vCPU_hours": 0.054, "longest_run": "Our DFT code, RPBE relaxation (6 atoms, 98 k-points, 11 steps): 17 s on 4 vCPUs (Intel Xeon)"}], "GGAs with dispersion forces": [{"method": "BEEF-vdW", "program": "VASP 6.6.1", "values": {"formation energy": -0.496}, "minus_measured": {"formation energy": 0.144}, "volume_above_measured_percent": 11.9}, {"method": "optB86b-vdW", "program": "VASP 6.6.1", "values": {"formation energy": -0.553}, "minus_measured": {"formation energy": 0.087}, "volume_above_measured_percent": 2.3}, {"method": "optB88-vdW", "program": "VASP 6.6.1", "values": {"formation energy": -0.544}, "minus_measured": {"formation energy": 0.096}, "volume_above_measured_percent": 5.1}, {"method": "PBE+D3", "program": "our DFT code", "values": {"formation energy": -0.56}, "minus_measured": {"formation energy": 0.08}, "volume_above_measured_percent": -1.5, "vCPU_hours": 0.074, "longest_run": "Our DFT code, PBE+D3 relaxation (6 atoms, 363 k-points, 4 steps): 17 s on 4 vCPUs (Intel Xeon)"}, {"method": "rev-vdW-DF2", "program": "VASP 6.6.1", "values": {"formation energy": -0.551}, "minus_measured": {"formation energy": 0.089}, "volume_above_measured_percent": 2.3}, {"method": "revPBE+D3", "program": "our DFT code", "values": {"formation energy": -0.566}, "minus_measured": {"formation energy": 0.074}, "volume_above_measured_percent": -5.4, "vCPU_hours": 0.076, "longest_run": "Our DFT code, revPBE+D3 relaxation (6 atoms, 243 k-points, 5 steps): 17 s on 4 vCPUs (Intel Xeon)"}, {"method": "rVV10", "program": "VASP 6.6.1", "values": {"formation energy": -0.446}, "minus_measured": {"formation energy": 0.194}, "volume_above_measured_percent": 6.6}, {"method": "vdW-DF-cx", "program": "VASP 6.6.1", "values": {"formation energy": -0.564}, "minus_measured": {"formation energy": 0.076}, "volume_above_measured_percent": 0.2}, {"method": "vdW-DF2", "program": "VASP 6.6.1", "values": {"formation energy": -0.424}, "minus_measured": {"formation energy": 0.216}, "volume_above_measured_percent": 16.4}, {"method": "vdW-DF3-opt2", "program": "VASP 6.6.1", "values": {"formation energy": -0.556}, "minus_measured": {"formation energy": 0.084}, "volume_above_measured_percent": 1.4}], "meta-GGAs": [{"method": "LAK", "program": "VASP 6.6.1", "values": {"formation energy": -0.5}, "minus_measured": {"formation energy": 0.14}, "volume_above_measured_percent": 10.7}, {"method": "MS2", "program": "VASP 6.6.1", "values": {"formation energy": -0.567}, "minus_measured": {"formation energy": 0.073}, "volume_above_measured_percent": 7.7}, {"method": "OFR2", "program": "VASP 6.6.1", "notes": ["In our tests this functional took one or more elements, which it isn't run on, to energies that seem too low by over 0.1 eV per atom. A compound could do the same."], "values": {"formation energy": -0.597}, "minus_measured": {"formation energy": 0.043}, "volume_above_measured_percent": 3.6}, {"method": "revTPSS", "program": "VASP 6.6.1", "notes": ["In our tests this functional took one or more elements, which it isn't run on, to energies that seem too low by over 0.1 eV per atom. A compound could do the same."], "values": {"formation energy": -0.582}, "minus_measured": {"formation energy": 0.058}, "volume_above_measured_percent": 4.1}, {"method": "r²SCAN", "program": "our DFT code", "values": {"formation energy": -0.613, "cohesive energy": 4.95}, "minus_measured": {"formation energy": 0.027, "cohesive energy": -0.27}, "volume_above_measured_percent": 8.0, "vCPU_hours": 0.066, "longest_run": "Our DFT code, r²SCAN single point with band energies (6 atoms, 98 k-points, bands at 63 k-points): 14 s on 4 vCPUs (Intel Xeon)"}, {"method": "r²SCAN", "program": "VASP 6.6.1", "values": {"formation energy": -0.61, "cohesive energy": 4.96}, "minus_measured": {"formation energy": 0.03, "cohesive energy": -0.26}, "volume_above_measured_percent": 7.9}, {"method": "r²SCAN", "program": "ABINIT 10.8.3", "values": {"formation energy": -0.613}, "minus_measured": {"formation energy": 0.027}, "volume_above_measured_percent": 8.4}, {"method": "r²SCAN+D3", "program": "our DFT code", "values": {"formation energy": -0.617}, "minus_measured": {"formation energy": 0.023}, "volume_above_measured_percent": 1.8, "vCPU_hours": 0.076, "longest_run": "Our DFT code, r²SCAN+D3 relaxation (6 atoms, 363 k-points, 4 steps): 21 s on 4 vCPUs (Intel Xeon)"}, {"method": "r²SCAN+D4", "program": "our DFT code", "values": {"formation energy": -0.617}, "minus_measured": {"formation energy": 0.023}, "volume_above_measured_percent": 3.3, "vCPU_hours": 0.068, "longest_run": "Our DFT code, r²SCAN+D4 relaxation (6 atoms, 98 k-points, 2 steps): 14 s on 4 vCPUs (Intel Xeon)"}, {"method": "r²SCAN+rVV10", "program": "our DFT code", "values": {"formation energy": -0.614, "cohesive energy": 5.21}, "minus_measured": {"formation energy": 0.026, "cohesive energy": -0.01}, "volume_above_measured_percent": 2.6, "vCPU_hours": 0.067, "longest_run": "Our DFT code, r²SCAN+rVV10 relaxation (6 atoms, 363 k-points, 4 steps): 14 s on 4 vCPUs (Intel Xeon 6975P-C)"}, {"method": "r²SCAN-L", "program": "VASP 6.6.1", "notes": ["In our tests this functional took one or more elements, which it isn't run on, to energies that seem too low by over 0.1 eV per atom. A compound could do the same."], "values": {"formation energy": -0.584}, "minus_measured": {"formation energy": 0.056}, "volume_above_measured_percent": 8.7}, {"method": "SCAN", "program": "VASP 6.6.1", "values": {"formation energy": -0.53}, "minus_measured": {"formation energy": 0.11}, "volume_above_measured_percent": 5.6}, {"method": "r²SCAN+rVV10, corrected for spin–orbit coupling", "program": "our DFT code", "structure_from": "r²SCAN+rVV10", "spin_orbit_shift_from": {"formation energy": "r²SCAN+rVV10+SOC in our DFT code"}, "values": {"formation energy": -0.59}, "minus_measured": {"formation energy": 0.05}, "vCPU_hours": 0.029, "longest_run": "Our DFT code, r²SCAN+rVV10+SOC single point with band energies (6 atoms, 72 k-points, bands at 9 k-points): 26 s on 4 vCPUs (Intel Xeon)"}, {"method": "r²SCAN, corrected for spin–orbit coupling", "program": "our DFT code", "structure_from": "r²SCAN", "spin_orbit_shift_from": {"formation energy": "r²SCAN+SOC in our DFT code"}, "values": {"formation energy": -0.588}, "minus_measured": {"formation energy": 0.052}, "vCPU_hours": 0.011, "longest_run": "Our DFT code, r²SCAN+SOC single point with band energies (6 atoms, 72 k-points, bands at 9 k-points): 10 s on 4 vCPUs (Intel Xeon)"}], "hybrid functionals": [{"method": "B3LYP", "program": "our DFT code", "caution": "Some of these results are doubtful; see the notes after them.", "values": {"formation energy": -0.572}, "minus_measured": {"formation energy": 0.068}, "volume_above_measured_percent": 81.9, "vCPU_hours": 1.8, "longest_run": "Our DFT code, B3LYP relaxation (6 atoms, 72 k-points, 23 steps): 5.8 min on 16 vCPUs (Intel Xeon)"}, {"method": "HSE06", "program": "our DFT code", "values": {"formation energy": -0.633}, "minus_measured": {"formation energy": 0.007}, "volume_above_measured_percent": 14.0, "vCPU_hours": 0.45, "longest_run": "Our DFT code, HSE06 relaxation (6 atoms, 72 k-points, 9 steps): 31 s on 16 vCPUs (AMD EPYC)"}, {"method": "HSE06", "program": "VASP 6.6.1", "values": {"formation energy": -0.63}, "minus_measured": {"formation energy": 0.01}, "volume_above_measured_percent": 17.0}, {"method": "HSE06+D3", "program": "our DFT code", "values": {"formation energy": -0.637}, "minus_measured": {"formation energy": 0.003}, "volume_above_measured_percent": -6.1, "vCPU_hours": 0.3, "longest_run": "Our DFT code, HSE06 single point (6 atoms, 243 k-points): 19 s on 16 vCPUs (Intel Xeon)"}, {"method": "HSEsol", "program": "our DFT code", "values": {"formation energy": -0.675}, "minus_measured": {"formation energy": -0.035}, "volume_above_measured_percent": 1.7, "vCPU_hours": 0.99, "longest_run": "Our DFT code, HSEsol relaxation (6 atoms, 72 k-points, 7 steps): 2.9 min on 16 vCPUs (Intel Xeon)"}, {"method": "PBE0", "program": "our DFT code", "values": {"formation energy": -0.638}, "minus_measured": {"formation energy": 0.002}, "volume_above_measured_percent": 14.2, "vCPU_hours": 0.7, "longest_run": "Our DFT code, PBE0 relaxation (6 atoms, 72 k-points, 8 steps): 85 s on 16 vCPUs (Intel Xeon)"}, {"method": "r²SCAN0", "program": "our DFT code", "values": {"formation energy": -0.649}, "minus_measured": {"formation energy": -0.009}, "volume_above_measured_percent": 6.3, "vCPU_hours": 0.3, "longest_run": "Our DFT code, r²SCAN0 relaxation (6 atoms, 72 k-points, 5 steps): 29 s on 16 vCPUs (AMD EPYC)"}, {"method": "r²SCANh", "program": "our DFT code", "values": {"formation energy": -0.629}, "minus_measured": {"formation energy": 0.011}, "volume_above_measured_percent": 7.3, "vCPU_hours": 0.43, "longest_run": "Our DFT code, r²SCANh relaxation (6 atoms, 72 k-points, 5 steps): 57 s on 16 vCPUs (Intel Xeon)"}, {"method": "HSE06, corrected for spin–orbit coupling", "program": "our DFT code", "structure_from": "HSE06", "spin_orbit_shift_from": {"formation energy": "r²SCAN+SOC in our DFT code"}, "values": {"formation energy": -0.609}, "minus_measured": {"formation energy": 0.031}, "vCPU_hours": 0.24, "longest_run": "Our DFT code, HSE06+SOC single point with band energies (6 atoms, 50 k-points, bands at 3 k-points): 45 s on 16 vCPUs (AMD EPYC)"}]}, "without_a_value": [{"methods": ["PBE+U in our DFT code"], "why": "It ran, and gave no value of this that we count."}], "notes_on_the_results": {"notes_on_several_methods": [{"methods": ["AM05", "BLYP", "revPBE", "RPBE", "B3LYP"], "note": "Its relaxation moved far from the starting structure, so its bonding may differ from the real crystal's."}, {"methods": ["AM05", "BLYP", "PBE", "revPBE", "RPBE", "B3LYP"], "note": "Its layers, chains or molecules are all but unbound in this functional, so its volume probably depends on where the relaxation stopped."}]}}